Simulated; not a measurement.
{"formula": "AlN", "space_group": "P6_3mc", "property": "cell", "units": {"volume": "Å³ per atom", "a": "Å", "c": "Å"}, "notes": ["The measured volume is a single paper's, mostly at room temperature, and other papers' can differ from it by 1 or 2%.", "A calculated cell leaves out zero-point and thermal expansion, unless its method names them.", "The starting structure is a measured one from the Crystallography Open Database, with 4 atoms in the primitive cell.", "A method without structure_from relaxed the crystal itself. Its time sums all of its runs on this crystal, with any search of magnetic orders. A method with structure_from starts from that ground state, whose runs its time leaves out, and so does one with relaxed_again_from, which then relaxes the crystal by its own method. Runs on elements and free atoms, which many crystals share, are mostly left out too. Machines differ, so like runs' times can differ severalfold. K-points are counted before symmetry."], "measured": [{"quantity": "volume", "value": 10.43, "conditions": "at an unlisted temperature", "source": "Wyckoff, Crystal Structures, volume 1, 1963; COD 9008860"}, {"quantity": "a", "value": 3.111, "conditions": "at an unlisted temperature", "source": "Wyckoff, Crystal Structures, volume 1, 1963; COD 9008860"}, {"quantity": "c", "value": 4.978, "conditions": "at an unlisted temperature", "source": "Wyckoff, Crystal Structures, volume 1, 1963; COD 9008860"}], "calculated": {"the local density approximation": [{"method": "LDA", "program": "our DFT code", "values": {"volume": 10.21, "a": 3.089, "c": 4.943}, "minus_measured": {"volume": -0.22, "a": -0.022, "c": -0.035}, "volume_above_measured_percent": -2.1, "vCPU_hours": 0.022, "longest_run": "Our DFT code, LDA relaxation (4 atoms, 320 k-points, 6 steps): 10 s on 4 vCPUs (Intel Xeon)"}], "GGAs": [{"method": "AM05", "program": "VASP 6.6.1", "values": {"volume": 10.46, "a": 3.114, "c": 4.983}, "minus_measured": {"volume": 0.03, "a": 0.003, "c": 0.005}, "volume_above_measured_percent": 0.3}, {"method": "BLYP", "program": "our DFT code", "values": {"volume": 10.8, "a": 3.142, "c": 5.053}, "minus_measured": {"volume": 0.37, "a": 0.031, "c": 0.075}, "volume_above_measured_percent": 3.6, "vCPU_hours": 0.014, "longest_run": "Our DFT code, BLYP relaxation (4 atoms, 320 k-points, 7 steps): 4 s on 4 vCPUs (Intel Xeon)"}, {"method": "PBE", "program": "VASP 6.6.1", "values": {"volume": 10.64, "a": 3.129, "c": 5.017}, "minus_measured": {"volume": 0.21, "a": 0.018, "c": 0.039}, "volume_above_measured_percent": 2.0}, {"method": "PBE", "program": "our DFT code", "values": {"volume": 10.64, "a": 3.13, "c": 5.018}, "minus_measured": {"volume": 0.21, "a": 0.019, "c": 0.04}, "volume_above_measured_percent": 2.1, "vCPU_hours": 0.016, "longest_run": "Our DFT code, PBE single point with band energies (4 atoms, 320 k-points, bands at 125 k-points): 5 s on 4 vCPUs (Intel Xeon)"}, {"method": "PBEsol", "program": "our DFT code", "values": {"volume": 10.46, "a": 3.114, "c": 4.984}, "minus_measured": {"volume": 0.03, "a": 0.003, "c": 0.006}, "volume_above_measured_percent": 0.3, "vCPU_hours": 0.016, "longest_run": "Our DFT code, PBEsol single point (4 atoms, 320 k-points, spin-polarised): 5 s on 4 vCPUs (Intel Xeon)"}, {"method": "PBEsol", "program": "VASP 6.6.1", "values": {"volume": 10.47, "a": 3.114, "c": 4.985}, "minus_measured": {"volume": 0.04, "a": 0.003, "c": 0.007}, "volume_above_measured_percent": 0.3}, {"method": "revPBE", "program": "our DFT code", "values": {"volume": 10.79, "a": 3.145, "c": 5.042}, "minus_measured": {"volume": 0.36, "a": 0.034, "c": 0.064}, "volume_above_measured_percent": 3.5, "vCPU_hours": 0.019, "longest_run": "Our DFT code, revPBE relaxation (4 atoms, 320 k-points, 6 steps): 10 s on 4 vCPUs (Intel Xeon)"}, {"method": "RPBE", "program": "our DFT code", "values": {"volume": 10.84, "a": 3.149, "c": 5.05}, "minus_measured": {"volume": 0.41, "a": 0.038, "c": 0.072}, "volume_above_measured_percent": 3.9, "vCPU_hours": 0.019, "longest_run": "Our DFT code, RPBE relaxation (4 atoms, 320 k-points, 5 steps): 9 s on 4 vCPUs (Intel Xeon)"}, {"method": "PBEsol, at 300 K with vibrations, on the crystal relaxed again in that", "program": "Our DFT code; the learned potential PET-OMAD; the learned potential PET-MAD; the learned potential PET-OMat", "relaxed_again_from": "r²SCAN", "calculation": "quasi-harmonic phonons", "notes": ["Learned potentials only chose its wavevectors and screened its stability."], "values": {"volume": 10.56}, "details": {"volume": "and 10.46 without them"}, "minus_measured": {"volume": 0.13}, "vCPU_hours": 1.4, "longest_run": "Our DFT code, PBEsol single point (16 atoms, 60 k-points): 15 s on 4 vCPUs (Intel Xeon)"}], "GGAs with dispersion forces": [{"method": "BEEF-vdW", "program": "VASP 6.6.1", "values": {"volume": 10.65, "a": 3.13, "c": 5.02}, "minus_measured": {"volume": 0.22, "a": 0.019, "c": 0.042}, "volume_above_measured_percent": 2.1}, {"method": "optB86b-vdW", "program": "VASP 6.6.1", "values": {"volume": 10.55, "a": 3.121, "c": 5.004}, "minus_measured": {"volume": 0.12, "a": 0.01, "c": 0.026}, "volume_above_measured_percent": 1.2}, {"method": "optB88-vdW", "program": "VASP 6.6.1", "values": {"volume": 10.58, "a": 3.123, "c": 5.013}, "minus_measured": {"volume": 0.15, "a": 0.012, "c": 0.035}, "volume_above_measured_percent": 1.5}, {"method": "PBE+D3", "program": "our DFT code", "values": {"volume": 10.42, "a": 3.109, "c": 4.979}, "minus_measured": {"volume": -0.01, "a": -0.002, "c": 0.001}, "volume_above_measured_percent": -0.1, "vCPU_hours": 0.023, "longest_run": "Our DFT code, PBE+D3 relaxation (4 atoms, 320 k-points, 4 steps): 6 s on 4 vCPUs (Intel Xeon)"}, {"method": "rev-vdW-DF2", "program": "VASP 6.6.1", "values": {"volume": 10.56, "a": 3.121, "c": 5.006}, "minus_measured": {"volume": 0.13, "a": 0.01, "c": 0.028}, "volume_above_measured_percent": 1.2}, {"method": "revPBE+D3", "program": "our DFT code", "values": {"volume": 10.34, "a": 3.102, "c": 4.964}, "minus_measured": {"volume": -0.09, "a": -0.009, "c": -0.014}, "volume_above_measured_percent": -0.9, "vCPU_hours": 0.011, "longest_run": "Our DFT code, revPBE+D3 single point with band energies (4 atoms, 320 k-points, bands at 129 k-points): 3 s on 4 vCPUs (Intel Xeon)"}, {"method": "rVV10", "program": "VASP 6.6.1", "values": {"volume": 10.74, "a": 3.137, "c": 5.041}, "minus_measured": {"volume": 0.31, "a": 0.026, "c": 0.063}, "volume_above_measured_percent": 3.0}, {"method": "vdW-DF-cx", "program": "VASP 6.6.1", "values": {"volume": 10.53, "a": 3.12, "c": 4.998}, "minus_measured": {"volume": 0.1, "a": 0.009, "c": 0.02}, "volume_above_measured_percent": 1.0}, {"method": "vdW-DF2", "program": "VASP 6.6.1", "values": {"volume": 10.93, "a": 3.153, "c": 5.081}, "minus_measured": {"volume": 0.5, "a": 0.042, "c": 0.103}, "volume_above_measured_percent": 4.8}, {"method": "vdW-DF3-opt2", "program": "VASP 6.6.1", "values": {"volume": 10.52, "a": 3.118, "c": 5}, "minus_measured": {"volume": 0.09, "a": 0.007, "c": 0.022}, "volume_above_measured_percent": 0.9}], "meta-GGAs": [{"method": "LAK", "program": "VASP 6.6.1", "values": {"volume": 10.47, "a": 3.112, "c": 4.993}, "minus_measured": {"volume": 0.04, "a": 0.001, "c": 0.015}, "volume_above_measured_percent": 0.4}, {"method": "MS2", "program": "VASP 6.6.1", "values": {"volume": 10.37, "a": 3.103, "c": 4.974}, "minus_measured": {"volume": -0.06, "a": -0.008, "c": -0.004}, "volume_above_measured_percent": -0.6}, {"method": "OFR2", "program": "VASP 6.6.1", "values": {"volume": 10.47, "a": 3.112, "c": 4.994}, "minus_measured": {"volume": 0.04, "a": 0.001, "c": 0.016}, "volume_above_measured_percent": 0.4}, {"method": "revTPSS", "program": "VASP 6.6.1", "values": {"volume": 10.5, "a": 3.117, "c": 4.994}, "minus_measured": {"volume": 0.07, "a": 0.006, "c": 0.016}, "volume_above_measured_percent": 0.7}, {"method": "r²SCAN", "program": "our DFT code", "values": {"volume": 10.4, "a": 3.107, "c": 4.978}, "minus_measured": {"volume": -0.03, "a": -0.004, "c": 0.0}, "volume_above_measured_percent": -0.3, "vCPU_hours": 0.048, "longest_run": "Our DFT code, r²SCAN relaxation (4 atoms, 320 k-points, 4 steps): 13 s on 4 vCPUs (Intel Xeon)"}, {"method": "r²SCAN", "program": "VASP 6.6.1", "values": {"volume": 10.38, "a": 3.105, "c": 4.975}, "minus_measured": {"volume": -0.05, "a": -0.006, "c": -0.003}, "volume_above_measured_percent": -0.5}, {"method": "r²SCAN", "program": "ABINIT 10.8.3", "values": {"volume": 10.4, "a": 3.105, "c": 4.979}, "minus_measured": {"volume": -0.03, "a": -0.006, "c": 0.001}, "volume_above_measured_percent": -0.3}, {"method": "r²SCAN+D3", "program": "our DFT code", "values": {"volume": 10.31, "a": 3.098, "c": 4.961}, "minus_measured": {"volume": -0.12, "a": -0.013, "c": -0.017}, "volume_above_measured_percent": -1.2, "vCPU_hours": 0.02, "longest_run": "Our DFT code, r²SCAN+D3 single point (4 atoms, 1,152 k-points): 6 s on 4 vCPUs (Intel Xeon)"}, {"method": "r²SCAN+D4", "program": "our DFT code", "values": {"volume": 10.32, "a": 3.099, "c": 4.963}, "minus_measured": {"volume": -0.11, "a": -0.012, "c": -0.015}, "volume_above_measured_percent": -1.1, "vCPU_hours": 0.023, "longest_run": "Our DFT code, r²SCAN+D4 single point with band energies (4 atoms, 320 k-points, bands at 3 k-points): 6 s on 4 vCPUs (Intel Xeon)"}, {"method": "r²SCAN+rVV10", "program": "our DFT code", "values": {"volume": 10.37, "a": 3.103, "c": 4.972}, "minus_measured": {"volume": -0.06, "a": -0.008, "c": -0.006}, "volume_above_measured_percent": -0.6, "vCPU_hours": 0.03, "longest_run": "Our DFT code, r²SCAN+rVV10 relaxation (4 atoms, 320 k-points, 4 steps): 9 s on 4 vCPUs (Intel Xeon)"}, {"method": "r²SCAN-L", "program": "VASP 6.6.1", "values": {"volume": 10.38, "a": 3.102, "c": 4.983}, "minus_measured": {"volume": -0.05, "a": -0.009, "c": 0.005}, "volume_above_measured_percent": -0.5}, {"method": "SCAN", "program": "VASP 6.6.1", "values": {"volume": 10.34, "a": 3.101, "c": 4.968}, "minus_measured": {"volume": -0.09, "a": -0.01, "c": -0.01}, "volume_above_measured_percent": -0.8}, {"method": "r²SCAN, at 300 K with vibrations", "program": "Our DFT code; the learned potential PET-OMAD; the learned potential PET-MAD; the learned potential PET-OMat", "structure_from": "r²SCAN", "calculation": "quasi-harmonic phonons", "notes": ["Learned potentials only chose its wavevectors and screened its stability."], "values": {"volume": 10.5}, "details": {"volume": "and 10.40 without them"}, "minus_measured": {"volume": 0.07}, "vCPU_hours": 3.7, "longest_run": "Our DFT code, r²SCAN single point (16 atoms, 64 k-points): 41 s on 4 vCPUs (Intel Xeon)"}], "hybrid functionals": [{"method": "B3LYP", "program": "our DFT code", "values": {"volume": 10.51, "a": 3.116, "c": 5.001}, "minus_measured": {"volume": 0.08, "a": 0.005, "c": 0.023}, "volume_above_measured_percent": 0.8, "vCPU_hours": 0.1, "longest_run": "Our DFT code, r²SCAN relaxation (4 atoms, 320 k-points, 4 steps): 13 s on 4 vCPUs (Intel Xeon)"}, {"method": "HSE06", "program": "our DFT code", "values": {"volume": 10.37, "a": 3.105, "c": 4.967}, "minus_measured": {"volume": -0.06, "a": -0.006, "c": -0.011}, "volume_above_measured_percent": -0.6, "vCPU_hours": 0.092, "longest_run": "Our DFT code, r²SCAN relaxation (4 atoms, 320 k-points, 4 steps): 13 s on 4 vCPUs (Intel Xeon)"}, {"method": "HSE06", "program": "VASP 6.6.1", "values": {"volume": 10.36, "a": 3.105, "c": 4.964}, "minus_measured": {"volume": -0.07, "a": -0.006, "c": -0.014}, "volume_above_measured_percent": -0.7}, {"method": "HSE06+D3", "program": "our DFT code", "values": {"volume": 10.13, "a": 3.083, "c": 4.923}, "minus_measured": {"volume": -0.3, "a": -0.028, "c": -0.055}, "volume_above_measured_percent": -2.8, "vCPU_hours": 0.11, "longest_run": "Our DFT code, HSE06+D3 relaxation (4 atoms, 100 k-points, 6 steps): 11 s on 16 vCPUs (Intel Xeon)"}, {"method": "HSEsol", "program": "our DFT code", "values": {"volume": 10.25, "a": 3.094, "c": 4.945}, "minus_measured": {"volume": -0.18, "a": -0.017, "c": -0.033}, "volume_above_measured_percent": -1.8, "vCPU_hours": 0.24, "longest_run": "Our DFT code, HSEsol relaxation (4 atoms, 100 k-points, 4 steps): 40 s on 16 vCPUs (Intel Xeon)"}, {"method": "PBE0", "program": "our DFT code", "values": {"volume": 10.37, "a": 3.105, "c": 4.967}, "minus_measured": {"volume": -0.06, "a": -0.006, "c": -0.011}, "volume_above_measured_percent": -0.6, "vCPU_hours": 0.13, "longest_run": "Our DFT code, r²SCAN relaxation (4 atoms, 320 k-points, 4 steps): 13 s on 4 vCPUs (Intel Xeon)"}, {"method": "r²SCAN0", "program": "our DFT code", "values": {"volume": 10.24, "a": 3.092, "c": 4.947}, "minus_measured": {"volume": -0.19, "a": -0.019, "c": -0.031}, "volume_above_measured_percent": -1.8, "vCPU_hours": 0.11, "longest_run": "Our DFT code, r²SCAN relaxation (4 atoms, 320 k-points, 4 steps): 13 s on 4 vCPUs (Intel Xeon)"}, {"method": "r²SCANh", "program": "our DFT code", "values": {"volume": 10.34, "a": 3.101, "c": 4.965}, "minus_measured": {"volume": -0.09, "a": -0.01, "c": -0.013}, "volume_above_measured_percent": -0.9, "vCPU_hours": 0.094, "longest_run": "Our DFT code, r²SCAN relaxation (4 atoms, 320 k-points, 4 steps): 13 s on 4 vCPUs (Intel Xeon)"}], "quantum Monte Carlo and coupled clusters": [{"method": "AFQMC", "program": "Our DFT code; VASP 6.6.1", "structure_from": "r²SCAN", "calculation": "AFQMC on the volume", "qualified_as": {"volume": "in a supercell of 12 atoms, carried to the infinite crystal by the RPA"}, "uncertainty_of_the_calculation": {"volume": 0.11}, "notes": ["Our DFT code calculated the energy by auxiliary-field quantum Monte Carlo (AFQMC) at 9.41, 10.40 and 11.50 Å³ per atom, in a supercell of 12 atoms at one k-point, with a basis made from PBEsol's orbitals. VASP carried it to the infinite crystal by the random-phase approximation (RPA) on Hartree–Fock orbitals. The cell's shape changes as it does under a slight pressure in r²SCAN. At each volume, r²SCAN relaxed the atoms.", "Correlation in the outer cores of Al and As is left out here, and in tests with the RPA that omission enlarged three compounds' volumes by 0.7 to 2.5%."], "values": {"volume": 10.52}, "minus_measured": {"volume": 0.09}}]}}